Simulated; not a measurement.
{"formula": "CdSe", "space_group": "P6_3mc", "property": "cell", "units": {"volume": "Å³ per atom", "a": "Å", "c": "Å"}, "notes": ["The measured volume is a single paper's, mostly at room temperature, and other papers' can differ from it by 1 or 2%.", "A calculated cell leaves out zero-point and thermal expansion, unless its method names them.", "The starting structure is a measured one from the Crystallography Open Database, with 4 atoms in the primitive cell.", "A method without structure_from relaxed the crystal itself. Its time sums all of its runs on this crystal, with any search of magnetic orders. A method with structure_from starts from that ground state, whose runs its time leaves out, and so does one with relaxed_again_from, which then relaxes the crystal by its own method. Runs on elements and free atoms, which many crystals share, are mostly left out too. Machines differ, so like runs' times can differ severalfold. K-points are counted before symmetry."], "measured": [{"quantity": "volume", "value": 28.05, "conditions": "at an unlisted temperature", "source": "Freeman et al., Acta Crystallographica A, 1977; COD 9016056"}, {"quantity": "a", "value": 4.299, "conditions": "at an unlisted temperature", "source": "Freeman et al., Acta Crystallographica A, 1977; COD 9016056"}, {"quantity": "c", "value": 7.01, "conditions": "at an unlisted temperature", "source": "Freeman et al., Acta Crystallographica A, 1977; COD 9016056"}], "calculated": {"learned potentials": [{"method": "MACE-MPA-0 (a learned potential that was trained on PBE), at its own relaxed structure and not DFT's", "program": "UPET 0.3.1; MACE 0.3.16; ASE 3.30", "calculation": "a look by learned potentials", "values": {"volume": 30.29}, "minus_measured": {"volume": 2.24}, "vCPU_hours": 0.18, "longest_run": "The learned potentials MACE-MPA-0, PET-MAD, PET-OMat and PET-OMATPES, relaxation in each (4 atoms): 26 s on 4 vCPUs (AMD EPYC)", "time_is_shared_with": ["PET-MAD", "PET-OMATPES", "PET-OMat"]}, {"method": "PET-MAD (a learned potential that was trained on r²SCAN), at its own relaxed structure and not DFT's", "program": "UPET 0.3.1; MACE 0.3.16; ASE 3.30", "calculation": "a look by learned potentials", "values": {"volume": 28.84}, "minus_measured": {"volume": 0.79}, "vCPU_hours": 0.18, "longest_run": "The learned potentials MACE-MPA-0, PET-MAD, PET-OMat and PET-OMATPES, relaxation in each (4 atoms): 26 s on 4 vCPUs (AMD EPYC)", "time_is_shared_with": ["PET-OMATPES", "PET-OMat", "MACE-MPA-0"]}, {"method": "PET-OMat (a learned potential that was trained on PBE), at its own relaxed structure and not DFT's", "program": "UPET 0.3.1; MACE 0.3.16; ASE 3.30", "calculation": "a look by learned potentials", "values": {"volume": 29.9}, "minus_measured": {"volume": 1.85}, "vCPU_hours": 0.18, "longest_run": "The learned potentials MACE-MPA-0, PET-MAD, PET-OMat and PET-OMATPES, relaxation in each (4 atoms): 26 s on 4 vCPUs (AMD EPYC)", "time_is_shared_with": ["PET-MAD", "PET-OMATPES", "MACE-MPA-0"]}, {"method": "PET-OMATPES (a learned potential that was trained on r²SCAN), at its own relaxed structure and not DFT's", "program": "UPET 0.3.1; MACE 0.3.16; ASE 3.30", "calculation": "a look by learned potentials", "values": {"volume": 29.0}, "minus_measured": {"volume": 0.95}, "vCPU_hours": 0.18, "longest_run": "The learned potentials MACE-MPA-0, PET-MAD, PET-OMat and PET-OMATPES, relaxation in each (4 atoms): 26 s on 4 vCPUs (AMD EPYC)", "time_is_shared_with": ["PET-MAD", "PET-OMat", "MACE-MPA-0"]}], "the local density approximation": [{"method": "LDA", "program": "our DFT code", "values": {"volume": 27.12, "a": 4.249, "c": 6.939}, "minus_measured": {"volume": -0.93, "a": -0.05, "c": -0.071}, "volume_above_measured_percent": -3.3, "vCPU_hours": 0.062, "longest_run": "Our DFT code, LDA relaxation (4 atoms, 245 k-points, 4 steps): 23 s on 4 vCPUs (Intel Xeon)"}], "GGAs": [{"method": "AM05", "program": "VASP 6.6.1", "values": {"volume": 28.44, "a": 4.318, "c": 7.044}, "minus_measured": {"volume": 0.39, "a": 0.019, "c": 0.034}, "volume_above_measured_percent": 1.4}, {"method": "BLYP", "program": "our DFT code", "values": {"volume": 31.54, "a": 4.466, "c": 7.306}, "minus_measured": {"volume": 3.49, "a": 0.167, "c": 0.296}, "volume_above_measured_percent": 12.5, "vCPU_hours": 0.082, "longest_run": "Our DFT code, BLYP relaxation (4 atoms, 196 k-points, 5 steps): 35 s on 4 vCPUs (Intel Xeon)"}, {"method": "PBE", "program": "VASP 6.6.1", "values": {"volume": 29.69, "a": 4.381, "c": 7.147}, "minus_measured": {"volume": 1.64, "a": 0.082, "c": 0.137}, "volume_above_measured_percent": 5.9}, {"method": "PBE", "program": "our DFT code", "values": {"volume": 29.75, "a": 4.383, "c": 7.154}, "minus_measured": {"volume": 1.7, "a": 0.084, "c": 0.144}, "volume_above_measured_percent": 6.1, "vCPU_hours": 0.038, "longest_run": "Our DFT code, PBE relaxation (4 atoms, 196 k-points, 5 steps): 9 s on 4 vCPUs (Intel Xeon)"}, {"method": "PBEsol", "program": "our DFT code", "values": {"volume": 28.15, "a": 4.303, "c": 7.021}, "minus_measured": {"volume": 0.1, "a": 0.004, "c": 0.011}, "volume_above_measured_percent": 0.3, "vCPU_hours": 0.04, "longest_run": "Our DFT code, PBEsol relaxation (4 atoms, 196 k-points, 4 steps): 9 s on 4 vCPUs (Intel Xeon)"}, {"method": "PBEsol", "program": "VASP 6.6.1", "values": {"volume": 28.13, "a": 4.302, "c": 7.019}, "minus_measured": {"volume": 0.08, "a": 0.003, "c": 0.009}, "volume_above_measured_percent": 0.3}, {"method": "revPBE", "program": "our DFT code", "values": {"volume": 30.68, "a": 4.429, "c": 7.226}, "minus_measured": {"volume": 2.63, "a": 0.13, "c": 0.216}, "volume_above_measured_percent": 9.4, "vCPU_hours": 0.04, "longest_run": "Our DFT code, revPBE relaxation (4 atoms, 196 k-points, 5 steps): 12 s on 4 vCPUs (Intel Xeon)"}, {"method": "RPBE", "program": "our DFT code", "values": {"volume": 31.04, "a": 4.445, "c": 7.254}, "minus_measured": {"volume": 2.99, "a": 0.146, "c": 0.244}, "volume_above_measured_percent": 10.6, "vCPU_hours": 0.043, "longest_run": "Our DFT code, RPBE relaxation (4 atoms, 196 k-points, 5 steps): 11 s on 4 vCPUs (Intel Xeon)"}, {"method": "PBEsol, at 300 K with vibrations, on the crystal relaxed again in that", "program": "Our DFT code; the learned potential PET-OMAD; the learned potential PET-MAD; the learned potential PET-OMat", "relaxed_again_from": "r²SCAN+rVV10", "calculation": "quasi-harmonic phonons", "notes": ["Learned potentials only chose its wavevectors and screened its stability."], "values": {"volume": 28.27}, "details": {"volume": "and 28.13 without them"}, "minus_measured": {"volume": 0.22}, "vCPU_hours": 143, "longest_run": "Our DFT code, PBEsol single point (24 atoms, 80 k-points): 5.4 min on 16 vCPUs (Intel Xeon)"}], "GGAs with dispersion forces": [{"method": "BEEF-vdW", "program": "VASP 6.6.1", "values": {"volume": 30.52, "a": 4.418, "c": 7.222}, "minus_measured": {"volume": 2.47, "a": 0.119, "c": 0.212}, "volume_above_measured_percent": 8.8}, {"method": "optB86b-vdW", "program": "VASP 6.6.1", "values": {"volume": 28.9, "a": 4.338, "c": 7.092}, "minus_measured": {"volume": 0.85, "a": 0.039, "c": 0.082}, "volume_above_measured_percent": 3.0}, {"method": "optB88-vdW", "program": "VASP 6.6.1", "values": {"volume": 29.41, "a": 4.363, "c": 7.136}, "minus_measured": {"volume": 1.36, "a": 0.064, "c": 0.126}, "volume_above_measured_percent": 4.8}, {"method": "PBE+D3", "program": "our DFT code", "values": {"volume": 28.56, "a": 4.322, "c": 7.062}, "minus_measured": {"volume": 0.51, "a": 0.023, "c": 0.052}, "volume_above_measured_percent": 1.8, "vCPU_hours": 0.037, "longest_run": "Our DFT code, PBE+D3 single point with band energies (4 atoms, 245 k-points, bands at 112 k-points): 8 s on 4 vCPUs (Intel Xeon)"}, {"method": "rev-vdW-DF2", "program": "VASP 6.6.1", "values": {"volume": 29.02, "a": 4.344, "c": 7.103}, "minus_measured": {"volume": 0.97, "a": 0.045, "c": 0.093}, "volume_above_measured_percent": 3.5}, {"method": "revPBE+D3", "program": "our DFT code", "values": {"volume": 28.25, "a": 4.306, "c": 7.039}, "minus_measured": {"volume": 0.2, "a": 0.007, "c": 0.029}, "volume_above_measured_percent": 0.7, "vCPU_hours": 0.069, "longest_run": "Our DFT code, revPBE+D3 relaxation (4 atoms, 196 k-points, 4 steps): 27 s on 4 vCPUs (Intel Xeon)"}, {"method": "rVV10", "program": "VASP 6.6.1", "values": {"volume": 30.02, "a": 4.393, "c": 7.186}, "minus_measured": {"volume": 1.97, "a": 0.094, "c": 0.176}, "volume_above_measured_percent": 7.0}, {"method": "vdW-DF-cx", "program": "VASP 6.6.1", "values": {"volume": 28.45, "a": 4.317, "c": 7.053}, "minus_measured": {"volume": 0.4, "a": 0.018, "c": 0.043}, "volume_above_measured_percent": 1.4}, {"method": "vdW-DF2", "program": "VASP 6.6.1", "values": {"volume": 32.24, "a": 4.495, "c": 7.371}, "minus_measured": {"volume": 4.19, "a": 0.196, "c": 0.361}, "volume_above_measured_percent": 14.9}, {"method": "vdW-DF3-opt2", "program": "VASP 6.6.1", "values": {"volume": 28.83, "a": 4.334, "c": 7.088}, "minus_measured": {"volume": 0.78, "a": 0.035, "c": 0.078}, "volume_above_measured_percent": 2.8}], "meta-GGAs": [{"method": "LAK", "program": "VASP 6.6.1", "values": {"volume": 30.3, "a": 4.408, "c": 7.203}, "minus_measured": {"volume": 2.25, "a": 0.109, "c": 0.193}, "volume_above_measured_percent": 8.0}, {"method": "MS2", "program": "VASP 6.6.1", "values": {"volume": 28.51, "a": 4.322, "c": 7.049}, "minus_measured": {"volume": 0.46, "a": 0.023, "c": 0.039}, "volume_above_measured_percent": 1.7}, {"method": "OFR2", "program": "VASP 6.6.1", "values": {"volume": 28.12, "a": 4.302, "c": 7.018}, "minus_measured": {"volume": 0.07, "a": 0.003, "c": 0.008}, "volume_above_measured_percent": 0.3}, {"method": "revTPSS", "program": "VASP 6.6.1", "values": {"volume": 28.98, "a": 4.351, "c": 7.07}, "minus_measured": {"volume": 0.93, "a": 0.052, "c": 0.06}, "volume_above_measured_percent": 3.3}, {"method": "r²SCAN", "program": "our DFT code", "values": {"volume": 28.88, "a": 4.342, "c": 7.076}, "minus_measured": {"volume": 0.83, "a": 0.043, "c": 0.066}, "volume_above_measured_percent": 3.0, "vCPU_hours": 0.041, "longest_run": "Our DFT code, r²SCAN single point (4 atoms, 108 k-points, spin-polarised): 11 s on 4 vCPUs (Intel Xeon)"}, {"method": "r²SCAN", "program": "VASP 6.6.1", "values": {"volume": 28.82, "a": 4.339, "c": 7.071}, "minus_measured": {"volume": 0.77, "a": 0.04, "c": 0.061}, "volume_above_measured_percent": 2.8}, {"method": "r²SCAN", "program": "ABINIT 10.8.3", "values": {"volume": 28.89, "a": 4.343, "c": 7.075}, "minus_measured": {"volume": 0.84, "a": 0.044, "c": 0.065}, "volume_above_measured_percent": 3.0}, {"method": "r²SCAN+D3", "program": "our DFT code", "values": {"volume": 28.4, "a": 4.317, "c": 7.041}, "minus_measured": {"volume": 0.35, "a": 0.018, "c": 0.031}, "volume_above_measured_percent": 1.3, "vCPU_hours": 0.061, "longest_run": "Our DFT code, r²SCAN+D3 single point with band energies (4 atoms, 108 k-points, bands at 64 k-points): 18 s on 4 vCPUs (Intel Xeon)"}, {"method": "r²SCAN+D4", "program": "our DFT code", "values": {"volume": 28.54, "a": 4.324, "c": 7.05}, "minus_measured": {"volume": 0.49, "a": 0.025, "c": 0.04}, "volume_above_measured_percent": 1.7, "vCPU_hours": 0.061, "longest_run": "Our DFT code, r²SCAN+D4 single point with band energies (4 atoms, 108 k-points, bands at 64 k-points): 17 s on 4 vCPUs (Intel Xeon)"}, {"method": "r²SCAN+rVV10", "program": "our DFT code", "values": {"volume": 28.42, "a": 4.317, "c": 7.041}, "minus_measured": {"volume": 0.37, "a": 0.018, "c": 0.031}, "volume_above_measured_percent": 1.3, "vCPU_hours": 0.058, "longest_run": "Our DFT code, r²SCAN+rVV10 single point (4 atoms, 108 k-points, spin-polarised): 16 s on 4 vCPUs (Intel Xeon)"}, {"method": "r²SCAN-L", "program": "VASP 6.6.1", "values": {"volume": 29.16, "a": 4.356, "c": 7.099}, "minus_measured": {"volume": 1.11, "a": 0.057, "c": 0.089}, "volume_above_measured_percent": 4.0}, {"method": "SCAN", "program": "VASP 6.6.1", "values": {"volume": 28.61, "a": 4.328, "c": 7.054}, "minus_measured": {"volume": 0.56, "a": 0.029, "c": 0.044}, "volume_above_measured_percent": 2.0}, {"method": "r²SCAN+rVV10, at 300 K with vibrations", "program": "Our DFT code; the learned potential PET-OMAD; the learned potential PET-MAD; the learned potential PET-OMat", "structure_from": "r²SCAN+rVV10", "calculation": "quasi-harmonic phonons", "notes": ["Learned potentials only chose its wavevectors and screened its stability."], "values": {"volume": 28.52}, "details": {"volume": "and 28.42 without them"}, "minus_measured": {"volume": 0.47}, "vCPU_hours": 282, "longest_run": "Our DFT code, r²SCAN+rVV10 single point (24 atoms, 48 k-points): 11 min on 16 vCPUs (Intel Xeon)"}], "hybrid functionals": [{"method": "B3LYP", "program": "our DFT code", "values": {"volume": 30.43, "a": 4.415, "c": 7.21}, "minus_measured": {"volume": 2.38, "a": 0.116, "c": 0.2}, "volume_above_measured_percent": 8.5, "vCPU_hours": 0.21, "longest_run": "Our DFT code, B3LYP relaxation (4 atoms, 75 k-points, 4 steps): 26 s on 16 vCPUs (Intel Xeon)"}, {"method": "HSE06", "program": "our DFT code", "values": {"volume": 29.02, "a": 4.349, "c": 7.085}, "minus_measured": {"volume": 0.97, "a": 0.05, "c": 0.075}, "volume_above_measured_percent": 3.5, "vCPU_hours": 0.22, "longest_run": "Our DFT code, HSE06 relaxation (4 atoms, 75 k-points, 4 steps): 25 s on 16 vCPUs (Intel Xeon)"}, {"method": "HSE06", "program": "VASP 6.6.1", "values": {"volume": 28.96, "a": 4.345, "c": 7.083}, "minus_measured": {"volume": 0.91, "a": 0.046, "c": 0.073}, "volume_above_measured_percent": 3.2}, {"method": "HSE06+D3", "program": "our DFT code", "values": {"volume": 27.76, "a": 4.282, "c": 6.994}, "minus_measured": {"volume": -0.29, "a": -0.017, "c": -0.016}, "volume_above_measured_percent": -1.0, "vCPU_hours": 0.3, "longest_run": "Our DFT code, HSE06+D3 relaxation (4 atoms, 75 k-points, 4 steps): 29 s on 16 vCPUs (Intel Xeon)"}, {"method": "HSEsol", "program": "our DFT code", "values": {"volume": 27.97, "a": 4.296, "c": 6.999}, "minus_measured": {"volume": -0.08, "a": -0.003, "c": -0.011}, "volume_above_measured_percent": -0.3, "vCPU_hours": 0.27, "longest_run": "Our DFT code, HSEsol relaxation (4 atoms, 75 k-points, 4 steps): 35 s on 16 vCPUs (Intel Xeon)"}, {"method": "PBE0", "program": "our DFT code", "values": {"volume": 28.98, "a": 4.347, "c": 7.082}, "minus_measured": {"volume": 0.93, "a": 0.048, "c": 0.072}, "volume_above_measured_percent": 3.3, "vCPU_hours": 0.25, "longest_run": "Our DFT code, PBE0 relaxation (4 atoms, 75 k-points, 3 steps): 31 s on 16 vCPUs (Intel Xeon)"}, {"method": "r²SCAN0", "program": "our DFT code", "values": {"volume": 28.54, "a": 4.326, "c": 7.044}, "minus_measured": {"volume": 0.49, "a": 0.027, "c": 0.034}, "volume_above_measured_percent": 1.8, "vCPU_hours": 0.29, "longest_run": "Our DFT code, r²SCAN0 relaxation (4 atoms, 75 k-points, 4 steps): 36 s on 16 vCPUs (Intel Xeon)"}, {"method": "r²SCANh", "program": "our DFT code", "values": {"volume": 28.73, "a": 4.335, "c": 7.062}, "minus_measured": {"volume": 0.68, "a": 0.036, "c": 0.052}, "volume_above_measured_percent": 2.4, "vCPU_hours": 0.47, "longest_run": "Our DFT code, r²SCANh relaxation (4 atoms, 75 k-points, 4 steps): 83 s on 16 vCPUs (Intel Xeon)"}], "quantum Monte Carlo and coupled clusters": [{"method": "AFQMC", "program": "Our DFT code; VASP 6.6.1", "structure_from": "r²SCAN+rVV10", "calculation": "AFQMC on the volume", "qualified_as": {"volume": "in a supercell of 12 atoms, carried to the infinite crystal by the RPA"}, "uncertainty_of_the_calculation": {"volume": 0.3}, "notes": ["Our DFT code calculated the energy by auxiliary-field quantum Monte Carlo (AFQMC) at 25.71, 28.42 and 31.40 Å³ per atom, in a supercell of 12 atoms at one k-point, with a basis made from PBEsol's orbitals. VASP carried it to the infinite crystal by the random-phase approximation (RPA) on Hartree–Fock orbitals. The cell's shape changes as it does under a slight pressure in r²SCAN+rVV10. At each volume, r²SCAN+rVV10 relaxed the atoms."], "values": {"volume": 28.1}, "minus_measured": {"volume": 0.05}}]}}